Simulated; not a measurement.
{"formula": "YTiO3", "space_group": "Pnma", "property": "permittivity and refractive index", "units": {}, "notes": ["A static permittivity can change greatly with temperature where a phonon is soft.", "The starting structure is a measured one from the Crystallography Open Database, with 20 atoms in the primitive cell.", "The ground states with a U are in r²SCAN+U (U = 1.4 eV on Ti).", "Each ground state has the lowest of a few collinear magnetic orders, which needn't be the real crystal's.", "A method without structure_from relaxed the crystal itself. Its time sums all of its runs on this crystal, with any search of magnetic orders. A method with structure_from starts from that ground state, whose runs its time leaves out, and so does one with relaxed_again_from, which then relaxes the crystal by its own method. Runs on elements and free atoms, which many crystals share, are mostly left out too. Machines differ, so like runs' times can differ severalfold. K-points are counted before symmetry."], "measured": [{"quantity": "static permittivity along a", "value": 13.6, "conditions": "along a, at 25 K, by infrared ellipsometry, on a single crystal", "source": "Kovaleva et al., arXiv:0811.4404, 2008", "remark": "In this crystal's measurements, a, b and c should be those of about 5.69, 7.61 and 5.33 Å. They haven't been renamed to suit the calculated cell, which may name its axes otherwise, as may the papers."}, {"quantity": "static permittivity along b", "value": 17.7, "conditions": "along b, at 25 K, by infrared ellipsometry, on a single crystal", "source": "Kovaleva et al., arXiv:0811.4404, 2008", "remark": "In this crystal's measurements, a, b and c should be those of about 5.69, 7.61 and 5.33 Å. They haven't been renamed to suit the calculated cell, which may name its axes otherwise, as may the papers."}, {"quantity": "static permittivity along c", "value": 13.7, "conditions": "along c, at 25 K, by infrared ellipsometry, on a single crystal", "source": "Kovaleva et al., arXiv:0811.4404, 2008", "remark": "In this crystal's measurements, a, b and c should be those of about 5.69, 7.61 and 5.33 Å. They haven't been renamed to suit the calculated cell, which may name its axes otherwise, as may the papers."}], "calculated": {"functionals with a Hubbard U": [{"method": "r²SCAN+U, with HSE06's ε∞", "program": "dft", "structure_from": "r²SCAN+U", "calculation": "the dielectric response", "magnetic_order_of_its_ground_state": "ferromagnetic", "values": {"static permittivity along a": 16.6, "static permittivity along b": 22.8, "static permittivity along c": 18.5}, "minus_measured": {"static permittivity along a": 3.0, "static permittivity along b": 5.1, "static permittivity along c": 4.8}, "vCPU_hours": 36, "longest_run": "HSE06 DFPT permittivity and Born charges with their ground state (20 atoms, 36 k-points, 144-point k-mesh for the field's response in a reduced basis, 18-point k-mesh for the exact exchange in that response, spin-polarised): 37 min on 32 vCPUs (AMD EPYC)"}], "hybrid functionals": [{"method": "B3LYP", "program": "dft", "structure_from": "B3LYP", "calculation": "the dielectric response", "magnetic_order_of_its_ground_state": "ferromagnetic", "values": {"static permittivity along a": 18.1, "static permittivity along b": 26.3, "static permittivity along c": 20.0}, "minus_measured": {"static permittivity along a": 4.5, "static permittivity along b": 8.6, "static permittivity along c": 6.3}, "vCPU_hours": 30, "longest_run": "B3LYP DFPT Γ-point phonons with their ground state (20 atoms, 3×3×3 k-mesh, spin-polarised): 41 min on 32 vCPUs (AMD EPYC)"}, {"method": "HSE06", "program": "dft", "structure_from": "HSE06", "calculation": "the dielectric response", "magnetic_order_of_its_ground_state": "ferromagnetic", "values": {"static permittivity along a": 16.7, "static permittivity along b": 23.8, "static permittivity along c": 18.7}, "minus_measured": {"static permittivity along a": 3.1, "static permittivity along b": 6.1, "static permittivity along c": 5.0}, "vCPU_hours": 37, "longest_run": "HSE06 DFPT permittivity and Born charges with their ground state (20 atoms, 36 k-points, 144-point k-mesh for the field's response in a reduced basis, 18-point k-mesh for the exact exchange in that response, spin-polarised): 40 min on 32 vCPUs (AMD EPYC)"}, {"method": "HSE06+D3", "program": "dft", "structure_from": "HSE06+D3", "calculation": "the dielectric response", "magnetic_order_of_its_ground_state": "ferromagnetic", "values": {"static permittivity along a": 15.7, "static permittivity along b": 21.1, "static permittivity along c": 17.4}, "minus_measured": {"static permittivity along a": 2.1, "static permittivity along b": 3.4, "static permittivity along c": 3.7}, "vCPU_hours": 48, "longest_run": "HSE06 DFPT permittivity and Born charges with their ground state (20 atoms, 36 k-points, 144-point k-mesh for the field's response in a reduced basis, 18-point k-mesh for the exact exchange in that response, spin-polarised): 62 min on 32 vCPUs (Intel Xeon)"}, {"method": "HSEsol", "program": "dft", "structure_from": "HSEsol", "calculation": "the dielectric response", "magnetic_order_of_its_ground_state": "ferromagnetic", "values": {"static permittivity along a": 16.2, "static permittivity along b": 21.8, "static permittivity along c": 17.9}, "minus_measured": {"static permittivity along a": 2.6, "static permittivity along b": 4.1, "static permittivity along c": 4.2}, "vCPU_hours": 57, "longest_run": "HSEsol DFPT permittivity and Born charges with their ground state (20 atoms, 36 k-points, 144-point k-mesh for the field's response in a reduced basis, 18-point k-mesh for the exact exchange in that response, spin-polarised): 83 min on 32 vCPUs (Intel Xeon)"}, {"method": "PBE0", "program": "dft", "structure_from": "PBE0", "calculation": "the dielectric response", "magnetic_order_of_its_ground_state": "ferromagnetic", "values": {"static permittivity along a": 16.6, "static permittivity along b": 23.7, "static permittivity along c": 18.6}, "minus_measured": {"static permittivity along a": 3.0, "static permittivity along b": 6.0, "static permittivity along c": 4.9}, "vCPU_hours": 23, "longest_run": "PBE0 DFPT Γ-point phonons with their ground state (20 atoms, 24 k-points, spin-polarised): 23 min on 32 vCPUs (AMD EPYC)"}]}, "without_a_value": [{"methods": ["the dielectric response, on r²SCANh"], "why": "It ran, and gave no value of this that we count. Its report says: A magnet's response isn't set up here in r²SCANh, and r²SCAN gave no gap of 0.3 eV or more."}, {"methods": ["the dielectric response, on r²SCAN0"], "why": "It ran, and gave no value of this that we count. Its report says: A magnet's response isn't set up here in r²SCAN0, and r²SCAN gave no gap of 0.3 eV or more."}, {"methods": ["the dielectric response, on LDA"], "why": "Our set-up doesn't run it: A permittivity needs an insulator, and this crystal has no gap, or almost none. That goes by its ground state in LDA, and not by the real crystal."}, {"methods": ["the dielectric response, on PBEsol"], "why": "Our set-up doesn't run it: A permittivity needs an insulator, and this crystal has no gap, or almost none. That goes by its ground state in PBEsol, and not by the real crystal."}, {"methods": ["the dielectric response, on RPBE"], "why": "Our set-up doesn't run it: A permittivity needs an insulator, and this crystal has no gap, or almost none. That goes by its ground state in RPBE, and not by the real crystal."}, {"methods": ["the dielectric response, on revPBE"], "why": "Our set-up doesn't run it: A permittivity needs an insulator, and this crystal has no gap, or almost none. That goes by its ground state in revPBE, and not by the real crystal."}, {"methods": ["the dielectric response, on BLYP"], "why": "Our set-up doesn't run it: A permittivity needs an insulator, and this crystal has no gap, or almost none. That goes by its ground state in BLYP, and not by the real crystal."}, {"methods": ["the dielectric response, on revPBE+D3"], "why": "Our set-up doesn't run it: A permittivity needs an insulator, and this crystal has no gap, or almost none. That goes by its ground state in revPBE+D3, and not by the real crystal."}, {"methods": ["the dielectric response, on r²SCAN"], "why": "It ran, and gave no value of this that we count. Its report says: In r²SCAN the gap is under 0.3 eV."}, {"methods": ["the dielectric response, on r²SCAN+rVV10"], "why": "It ran, and gave no value of this that we count. Its report says: In r²SCAN+rVV10 the gap is under 0.3 eV."}, {"methods": ["the dielectric response, on r²SCAN+D3"], "why": "It ran, and gave no value of this that we count. Its report says: In r²SCAN+D3 the gap is under 0.3 eV."}, {"methods": ["the dielectric response, on r²SCAN+D4"], "why": "It ran, and gave no value of this that we count. Its report says: In r²SCAN+D4 the gap is under 0.3 eV."}, {"methods": ["the dielectric response, on PBE"], "why": "Our set-up doesn't run it: A permittivity needs an insulator, and this crystal has no gap, or almost none. That goes by its ground state in PBE, and not by the real crystal."}, {"methods": ["the dielectric response, on PBE+D3"], "why": "Our set-up doesn't run it: A permittivity needs an insulator, and this crystal has no gap, or almost none. That goes by its ground state in PBE+D3, and not by the real crystal."}]}